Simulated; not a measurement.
{"formula": "K2Se", "space_group": "Fm-3m", "property": "cell", "units": {"volume": "Å³ per atom", "a": "Å"}, "notes": ["The measured volume is a single paper's, mostly at room temperature, and other papers' can differ from it by 1 or 2%.", "A calculated cell leaves out zero-point and thermal expansion, unless its method names them.", "The starting structure is a measured one from the Crystallography Open Database, with 3 atoms in the primitive cell.", "A method without structure_from relaxed the crystal itself. Its time sums all of its runs on this crystal, with any search of magnetic orders. A method with structure_from starts from that ground state, whose runs its time leaves out, and so does one with relaxed_again_from, which then relaxes the crystal by its own method. Runs on elements and free atoms, which many crystals share, are mostly left out too. Machines differ, so like runs' times can differ severalfold. K-points are counted before symmetry."], "measured": [{"quantity": "volume", "value": 37.69, "conditions": "at an unlisted temperature", "source": "Zintl et al., Zeitschrift für Elektrochemie und angewandte physikalische Chemie 40, 588, 1934; COD 1011376", "remark": "Cells that old were often given in kX units, and so may be 0.2% too short."}, {"quantity": "a", "value": 7.676, "conditions": "at an unlisted temperature", "source": "Zintl et al., Zeitschrift für Elektrochemie und angewandte physikalische Chemie 40, 588, 1934; COD 1011376"}], "calculated": {"the local density approximation": [{"method": "LDA", "program": "our DFT code", "values": {"volume": 34.51, "a": 7.454}, "minus_measured": {"volume": -3.18, "a": -0.222}, "volume_above_measured_percent": -8.4, "vCPU_hours": 0.014, "longest_run": "Our DFT code, LDA relaxation (3 atoms, 5×5×5 k-mesh, 5 steps): 4 s on 4 vCPUs (Intel Xeon)"}], "GGAs": [{"method": "AM05", "program": "VASP 6.6.1", "values": {"volume": 37.85, "a": 7.687}, "minus_measured": {"volume": 0.16, "a": 0.011}, "volume_above_measured_percent": 0.4}, {"method": "BLYP", "program": "our DFT code", "values": {"volume": 40.44, "a": 7.858}, "minus_measured": {"volume": 2.75, "a": 0.182}, "volume_above_measured_percent": 7.3, "vCPU_hours": 0.018, "longest_run": "Our DFT code, BLYP relaxation (3 atoms, 5×5×5 k-mesh, 7 steps): 6 s on 4 vCPUs (Intel Xeon)"}, {"method": "PBE", "program": "VASP 6.6.1", "values": {"volume": 38.69, "a": 7.743}, "minus_measured": {"volume": 1.0, "a": 0.067}, "volume_above_measured_percent": 2.7}, {"method": "PBE", "program": "our DFT code", "values": {"volume": 38.74, "a": 7.746}, "minus_measured": {"volume": 1.05, "a": 0.07}, "volume_above_measured_percent": 2.8, "vCPU_hours": 0.014, "longest_run": "Our DFT code, PBE relaxation (3 atoms, 5×5×5 k-mesh, 5 steps): 4 s on 4 vCPUs (Intel Xeon)"}, {"method": "PBEsol", "program": "our DFT code", "values": {"volume": 36.74, "a": 7.611}, "minus_measured": {"volume": -0.95, "a": -0.065}, "volume_above_measured_percent": -2.5, "vCPU_hours": 0.011, "longest_run": "Our DFT code, PBEsol single point (3 atoms, 5×5×5 k-mesh, spin-polarised): 3 s on 4 vCPUs (Intel Xeon)"}, {"method": "PBEsol", "program": "VASP 6.6.1", "values": {"volume": 36.7, "a": 7.608}, "minus_measured": {"volume": -0.99, "a": -0.068}, "volume_above_measured_percent": -2.6}, {"method": "revPBE", "program": "our DFT code", "values": {"volume": 40.87, "a": 7.886}, "minus_measured": {"volume": 3.18, "a": 0.21}, "volume_above_measured_percent": 8.4, "vCPU_hours": 0.018, "longest_run": "Our DFT code, revPBE relaxation (3 atoms, 5×5×5 k-mesh, 6 steps): 6 s on 4 vCPUs (Intel Xeon)"}, {"method": "RPBE", "program": "our DFT code", "values": {"volume": 41.34, "a": 7.916}, "minus_measured": {"volume": 3.65, "a": 0.24}, "volume_above_measured_percent": 9.7, "vCPU_hours": 0.019, "longest_run": "Our DFT code, RPBE relaxation (3 atoms, 5×5×5 k-mesh, 6 steps): 6 s on 4 vCPUs (Intel Xeon)"}], "GGAs with dispersion forces": [{"method": "BEEF-vdW", "program": "VASP 6.6.1", "values": {"volume": 39.84, "a": 7.819}, "minus_measured": {"volume": 2.15, "a": 0.143}, "volume_above_measured_percent": 5.7}, {"method": "optB86b-vdW", "program": "VASP 6.6.1", "values": {"volume": 37.06, "a": 7.633}, "minus_measured": {"volume": -0.63, "a": -0.043}, "volume_above_measured_percent": -1.7}, {"method": "optB88-vdW", "program": "VASP 6.6.1", "values": {"volume": 37.16, "a": 7.64}, "minus_measured": {"volume": -0.53, "a": -0.036}, "volume_above_measured_percent": -1.4}, {"method": "PBE+D3", "program": "our DFT code", "values": {"volume": 36.69, "a": 7.607}, "minus_measured": {"volume": -1.0, "a": -0.069}, "volume_above_measured_percent": -2.7, "vCPU_hours": 0.017, "longest_run": "Our DFT code, PBE+D3 relaxation (3 atoms, 5×5×5 k-mesh, 5 steps): 4 s on 4 vCPUs (Intel Xeon)"}, {"method": "rev-vdW-DF2", "program": "VASP 6.6.1", "values": {"volume": 37.3, "a": 7.649}, "minus_measured": {"volume": -0.39, "a": -0.027}, "volume_above_measured_percent": -1.0}, {"method": "revPBE+D3", "program": "our DFT code", "values": {"volume": 37.01, "a": 7.63}, "minus_measured": {"volume": -0.68, "a": -0.046}, "volume_above_measured_percent": -1.8, "vCPU_hours": 0.014, "longest_run": "Our DFT code, revPBE+D3 single point (3 atoms, 5×5×5 k-mesh, spin-polarised): 3 s on 4 vCPUs (Intel Xeon)"}, {"method": "rVV10", "program": "VASP 6.6.1", "values": {"volume": 37.57, "a": 7.668}, "minus_measured": {"volume": -0.12, "a": -0.008}, "volume_above_measured_percent": -0.3}, {"method": "vdW-DF-cx", "program": "VASP 6.6.1", "values": {"volume": 37.39, "a": 7.655}, "minus_measured": {"volume": -0.3, "a": -0.021}, "volume_above_measured_percent": -0.8}, {"method": "vdW-DF2", "program": "VASP 6.6.1", "values": {"volume": 39.47, "a": 7.795}, "minus_measured": {"volume": 1.78, "a": 0.119}, "volume_above_measured_percent": 4.7}, {"method": "vdW-DF3-opt2", "program": "VASP 6.6.1", "values": {"volume": 36.85, "a": 7.618}, "minus_measured": {"volume": -0.84, "a": -0.058}, "volume_above_measured_percent": -2.2}], "meta-GGAs": [{"method": "LAK", "program": "VASP 6.6.1", "values": {"volume": 37.45, "a": 7.66}, "minus_measured": {"volume": -0.24, "a": -0.016}, "volume_above_measured_percent": -0.6}, {"method": "MS2", "program": "VASP 6.6.1", "values": {"volume": 37.46, "a": 7.66}, "minus_measured": {"volume": -0.23, "a": -0.016}, "volume_above_measured_percent": -0.6}, {"method": "revTPSS", "program": "VASP 6.6.1", "values": {"volume": 38.5, "a": 7.73}, "minus_measured": {"volume": 0.81, "a": 0.054}, "volume_above_measured_percent": 2.1}, {"method": "r²SCAN", "program": "our DFT code", "values": {"volume": 37.78, "a": 7.682}, "minus_measured": {"volume": 0.09, "a": 0.006}, "volume_above_measured_percent": 0.2, "vCPU_hours": 0.02, "longest_run": "Our DFT code, r²SCAN single point (3 atoms, 5×5×5 k-mesh, spin-polarised): 5 s on 4 vCPUs (Intel Xeon)"}, {"method": "r²SCAN", "program": "VASP 6.6.1", "values": {"volume": 37.7, "a": 7.676}, "minus_measured": {"volume": 0.01, "a": 0.0}, "volume_above_measured_percent": 0.0}, {"method": "r²SCAN", "program": "ABINIT 10.8.3", "values": {"volume": 37.86, "a": 7.688}, "minus_measured": {"volume": 0.17, "a": 0.012}, "volume_above_measured_percent": 0.5}, {"method": "r²SCAN+D3", "program": "our DFT code", "values": {"volume": 36.8, "a": 7.615}, "minus_measured": {"volume": -0.89, "a": -0.061}, "volume_above_measured_percent": -2.4, "vCPU_hours": 0.024, "longest_run": "Our DFT code, r²SCAN+D3 relaxation (3 atoms, 5×5×5 k-mesh, 5 steps): 7 s on 4 vCPUs (Intel Xeon)"}, {"method": "r²SCAN+D4", "program": "our DFT code", "values": {"volume": 37.41, "a": 7.657}, "minus_measured": {"volume": -0.28, "a": -0.019}, "volume_above_measured_percent": -0.7, "vCPU_hours": 0.021, "longest_run": "Our DFT code, r²SCAN+D4 relaxation (3 atoms, 5×5×5 k-mesh, 4 steps): 6 s on 4 vCPUs (Intel Xeon)"}, {"method": "r²SCAN+rVV10", "program": "our DFT code", "values": {"volume": 36.99, "a": 7.628}, "minus_measured": {"volume": -0.7, "a": -0.048}, "volume_above_measured_percent": -1.9, "vCPU_hours": 0.039, "longest_run": "Our DFT code, r²SCAN+rVV10 relaxation (3 atoms, 5×5×5 k-mesh, 4 steps): 11 s on 4 vCPUs (Intel Xeon)"}, {"method": "r²SCAN-L", "program": "VASP 6.6.1", "values": {"volume": 37.06, "a": 7.633}, "minus_measured": {"volume": -0.63, "a": -0.043}, "volume_above_measured_percent": -1.7}, {"method": "SCAN", "program": "VASP 6.6.1", "values": {"volume": 37.26, "a": 7.646}, "minus_measured": {"volume": -0.43, "a": -0.03}, "volume_above_measured_percent": -1.2}], "hybrid functionals": [{"method": "B3LYP", "program": "our DFT code", "values": {"volume": 39.28, "a": 7.783}, "minus_measured": {"volume": 1.59, "a": 0.107}, "volume_above_measured_percent": 4.2, "vCPU_hours": 0.14, "longest_run": "Our DFT code, B3LYP relaxation (3 atoms, 4×4×4 k-mesh, 4 steps): 21 s on 16 vCPUs (Intel Xeon)"}, {"method": "HSE06", "program": "our DFT code", "values": {"volume": 38.1, "a": 7.704}, "minus_measured": {"volume": 0.41, "a": 0.028}, "volume_above_measured_percent": 1.1, "vCPU_hours": 0.17, "longest_run": "Our DFT code, HSE06 relaxation (3 atoms, 4×4×4 k-mesh, 4 steps): 21 s on 16 vCPUs (Intel Xeon)"}, {"method": "HSE06", "program": "VASP 6.6.1", "values": {"volume": 38.0, "a": 7.697}, "minus_measured": {"volume": 0.31, "a": 0.021}, "volume_above_measured_percent": 0.8}, {"method": "HSE06+D3", "program": "our DFT code", "values": {"volume": 35.24, "a": 7.506}, "minus_measured": {"volume": -2.45, "a": -0.17}, "volume_above_measured_percent": -6.5, "vCPU_hours": 0.21, "longest_run": "Our DFT code, HSE06+D3 relaxation (3 atoms, 4×4×4 k-mesh, 5 steps): 30 s on 16 vCPUs (Intel Xeon)"}, {"method": "HSEsol", "program": "our DFT code", "values": {"volume": 36.66, "a": 7.606}, "minus_measured": {"volume": -1.03, "a": -0.07}, "volume_above_measured_percent": -2.7, "vCPU_hours": 0.14, "longest_run": "Our DFT code, HSEsol relaxation (3 atoms, 4×4×4 k-mesh, 4 steps): 18 s on 16 vCPUs (Intel Xeon)"}, {"method": "PBE0", "program": "our DFT code", "values": {"volume": 38.06, "a": 7.701}, "minus_measured": {"volume": 0.37, "a": 0.025}, "volume_above_measured_percent": 1.0, "vCPU_hours": 0.12, "longest_run": "Our DFT code, PBE0 relaxation (3 atoms, 4×4×4 k-mesh, 4 steps): 16 s on 16 vCPUs (Intel Xeon)"}, {"method": "r²SCAN0", "program": "our DFT code", "values": {"volume": 37.55, "a": 7.666}, "minus_measured": {"volume": -0.14, "a": -0.01}, "volume_above_measured_percent": -0.4, "vCPU_hours": 0.15, "longest_run": "Our DFT code, r²SCAN0 relaxation (3 atoms, 4×4×4 k-mesh, 4 steps): 20 s on 16 vCPUs (Intel Xeon)"}, {"method": "r²SCANh", "program": "our DFT code", "values": {"volume": 37.73, "a": 7.679}, "minus_measured": {"volume": 0.04, "a": 0.003}, "volume_above_measured_percent": 0.1, "vCPU_hours": 0.21, "longest_run": "Our DFT code, r²SCANh single point with band energies (3 atoms, 5×5×5 k-mesh, bands at 2 k-points): 26 s on 16 vCPUs (Intel Xeon)"}]}, "without_a_value": [{"methods": ["OFR2 in VASP"], "why": "Our set-up doesn't run it."}]}